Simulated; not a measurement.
{"formula": "SbSI", "space_group": "Pnma", "property": "cell", "units": {"volume": "Å³ per atom", "a": "Å", "b": "Å", "c": "Å"}, "notes": ["The measured volume is a single paper's, mostly at room temperature, and other papers' can differ from it by 1 or 2%.", "A calculated cell leaves out zero-point and thermal expansion, unless its method names them.", "The starting structure is a measured one from the Crystallography Open Database, with 12 atoms in the primitive cell.", "A method without structure_from relaxed the crystal itself. Its time sums all of its runs on this crystal, with any search of magnetic orders. A method with structure_from starts from that ground state, whose runs its time leaves out, and so does one with relaxed_again_from, which then relaxes the crystal by its own method. Runs on elements and free atoms, which many crystals share, are mostly left out too. Machines differ, so like runs' times can differ severalfold. K-points are counted before symmetry."], "caution": "Some of these results are doubtful; see the notes after them.", "measured": [{"quantity": "volume", "value": 29.49, "conditions": "at an unlisted temperature", "source": "Kikuchi et al., Journal of the Physical Society of Japan 23, 337, 1967; COD 1537520"}, {"quantity": "a", "value": 8.52, "conditions": "at an unlisted temperature", "source": "Kikuchi et al., Journal of the Physical Society of Japan 23, 337, 1967; COD 1537520"}, {"quantity": "b", "value": 4.1, "conditions": "at an unlisted temperature", "source": "Kikuchi et al., Journal of the Physical Society of Japan 23, 337, 1967; COD 1537520"}, {"quantity": "c", "value": 10.13, "conditions": "at an unlisted temperature", "source": "Kikuchi et al., Journal of the Physical Society of Japan 23, 337, 1967; COD 1537520"}], "calculated": {"the local density approximation": [{"method": "LDA", "program": "our DFT code", "values": {"volume": 27.57, "a": 8.294, "b": 4.014, "c": 9.937}, "minus_measured": {"volume": -1.92, "a": -0.226, "b": -0.086, "c": -0.193}, "volume_above_measured_percent": -6.5, "vCPU_hours": 0.35, "longest_run": "Our DFT code, LDA relaxation (12 atoms, 36 k-points, 14 steps): 2.2 min on 4 vCPUs (AMD EPYC)"}], "GGAs": [{"method": "AM05", "program": "VASP 6.6.1", "values": {"volume": 32.22, "a": 8.785, "b": 4.048, "c": 10.87}, "minus_measured": {"volume": 2.73, "a": 0.265, "b": -0.052, "c": 0.74}, "volume_above_measured_percent": 9.3}, {"method": "BLYP", "program": "our DFT code", "caution": "Some of these results are doubtful; see the notes after them.", "values": {"volume": 56.39}, "minus_measured": {"volume": 26.9}, "volume_above_measured_percent": 91.2, "vCPU_hours": 0.66, "longest_run": "Our DFT code, BLYP relaxation, unconverged (12 atoms, 36 k-points, 30 steps): 6.4 min on 4 vCPUs (Intel Xeon)"}, {"method": "PBE", "program": "VASP 6.6.1", "values": {"volume": 34.34, "a": 9.1, "b": 4.12, "c": 10.993}, "minus_measured": {"volume": 4.85, "a": 0.58, "b": 0.02, "c": 0.863}, "volume_above_measured_percent": 16.5}, {"method": "PBE", "program": "our DFT code", "values": {"volume": 33.99, "a": 9.061, "b": 4.118, "c": 10.931}, "minus_measured": {"volume": 4.5, "a": 0.541, "b": 0.018, "c": 0.801}, "volume_above_measured_percent": 15.3, "vCPU_hours": 0.27, "longest_run": "Our DFT code, PBE relaxation (12 atoms, 36 k-points, 15 steps): 98 s on 4 vCPUs (Intel Xeon)"}, {"method": "PBEsol", "program": "our DFT code", "values": {"volume": 28.97, "a": 8.462, "b": 4.038, "c": 10.173}, "minus_measured": {"volume": -0.52, "a": -0.058, "b": -0.062, "c": 0.043}, "volume_above_measured_percent": -1.8, "vCPU_hours": 0.38, "longest_run": "Our DFT code, PBEsol relaxation (12 atoms, 36 k-points, 12 steps): 2.9 min on 4 vCPUs (Intel Xeon)"}, {"method": "PBEsol", "program": "VASP 6.6.1", "values": {"volume": 28.99, "a": 8.468, "b": 4.037, "c": 10.176}, "minus_measured": {"volume": -0.5, "a": -0.052, "b": -0.063, "c": 0.046}, "volume_above_measured_percent": -1.7}, {"method": "revPBE", "program": "our DFT code", "caution": "Some of these results are doubtful; see the notes after them.", "values": {"volume": 52.24, "a": 12.187, "b": 4.213, "c": 12.21}, "minus_measured": {"volume": 22.75, "a": 3.667, "b": 0.113, "c": 2.08}, "volume_above_measured_percent": 77.2, "vCPU_hours": 0.77, "longest_run": "Our DFT code, revPBE relaxation, unconverged (12 atoms, 36 k-points, 30 steps): 7.0 min on 4 vCPUs (AMD EPYC)"}, {"method": "RPBE", "program": "our DFT code", "caution": "Some of these results are doubtful; see the notes after them.", "values": {"volume": 48.59, "a": 11.596, "b": 4.226, "c": 11.898}, "minus_measured": {"volume": 19.1, "a": 3.076, "b": 0.126, "c": 1.768}, "volume_above_measured_percent": 64.8, "vCPU_hours": 0.64, "longest_run": "Our DFT code, RPBE relaxation, unconverged (12 atoms, 36 k-points, 30 steps): 6.2 min on 4 vCPUs (AMD EPYC)"}], "GGAs with dispersion forces": [{"method": "BEEF-vdW", "program": "VASP 6.6.1", "values": {"volume": 34.66, "a": 9.138, "b": 4.164, "c": 10.931}, "minus_measured": {"volume": 5.17, "a": 0.618, "b": 0.064, "c": 0.801}, "volume_above_measured_percent": 17.5}, {"method": "optB86b-vdW", "program": "VASP 6.6.1", "values": {"volume": 29.74, "a": 8.527, "b": 4.081, "c": 10.258}, "minus_measured": {"volume": 0.25, "a": 0.007, "b": -0.019, "c": 0.128}, "volume_above_measured_percent": 0.9}, {"method": "optB88-vdW", "program": "VASP 6.6.1", "values": {"volume": 30.76, "a": 8.654, "b": 4.116, "c": 10.363}, "minus_measured": {"volume": 1.27, "a": 0.134, "b": 0.016, "c": 0.233}, "volume_above_measured_percent": 4.3}, {"method": "PBE+D3", "program": "our DFT code", "values": {"volume": 28.89, "a": 8.447, "b": 4.061, "c": 10.106}, "minus_measured": {"volume": -0.6, "a": -0.073, "b": -0.039, "c": -0.024}, "volume_above_measured_percent": -2.0, "vCPU_hours": 0.29, "longest_run": "Our DFT code, PBE+D3 relaxation (12 atoms, 36 k-points, 13 steps): 76 s on 4 vCPUs (Intel Xeon)"}, {"method": "rev-vdW-DF2", "program": "VASP 6.6.1", "values": {"volume": 29.9, "a": 8.543, "b": 4.089, "c": 10.272}, "minus_measured": {"volume": 0.41, "a": 0.023, "b": -0.011, "c": 0.142}, "volume_above_measured_percent": 1.4}, {"method": "revPBE+D3", "program": "our DFT code", "values": {"volume": 27.76, "a": 8.305, "b": 4.046, "c": 9.915}, "minus_measured": {"volume": -1.73, "a": -0.215, "b": -0.054, "c": -0.215}, "volume_above_measured_percent": -5.8, "vCPU_hours": 0.34, "longest_run": "Our DFT code, revPBE+D3 relaxation (12 atoms, 36 k-points, 13 steps): 2.1 min on 4 vCPUs (AMD EPYC)"}, {"method": "rVV10", "program": "VASP 6.6.1", "values": {"volume": 31.08, "a": 8.65, "b": 4.15, "c": 10.388}, "minus_measured": {"volume": 1.59, "a": 0.13, "b": 0.05, "c": 0.258}, "volume_above_measured_percent": 5.4}, {"method": "vdW-DF-cx", "program": "VASP 6.6.1", "values": {"volume": 28.84, "a": 8.437, "b": 4.056, "c": 10.113}, "minus_measured": {"volume": -0.65, "a": -0.083, "b": -0.044, "c": -0.017}, "volume_above_measured_percent": -2.2}, {"method": "vdW-DF2", "program": "VASP 6.6.1", "values": {"volume": 35.11, "a": 9.111, "b": 4.275, "c": 10.815}, "minus_measured": {"volume": 5.62, "a": 0.591, "b": 0.175, "c": 0.685}, "volume_above_measured_percent": 19.1}, {"method": "vdW-DF3-opt2", "program": "VASP 6.6.1", "values": {"volume": 29.48, "a": 8.512, "b": 4.083, "c": 10.179}, "minus_measured": {"volume": -0.01, "a": -0.008, "b": -0.017, "c": 0.049}, "volume_above_measured_percent": 0.0}], "meta-GGAs": [{"method": "LAK", "program": "VASP 6.6.1", "values": {"volume": 33.6, "a": 9.085, "b": 4.189, "c": 10.596}, "minus_measured": {"volume": 4.11, "a": 0.565, "b": 0.089, "c": 0.466}, "volume_above_measured_percent": 14.0}, {"method": "MS2", "program": "VASP 6.6.1", "values": {"volume": 31.38, "a": 8.696, "b": 4.072, "c": 10.634}, "minus_measured": {"volume": 1.89, "a": 0.176, "b": -0.028, "c": 0.504}, "volume_above_measured_percent": 6.4}, {"method": "OFR2", "program": "VASP 6.6.1", "values": {"volume": 29.85, "a": 8.619, "b": 4.056, "c": 10.246}, "minus_measured": {"volume": 0.36, "a": 0.099, "b": -0.044, "c": 0.116}, "volume_above_measured_percent": 1.2}, {"method": "revTPSS", "program": "VASP 6.6.1", "values": {"volume": 30.26, "a": 8.622, "b": 4.076, "c": 10.333}, "minus_measured": {"volume": 0.77, "a": 0.102, "b": -0.024, "c": 0.203}, "volume_above_measured_percent": 2.6}, {"method": "r²SCAN", "program": "our DFT code", "values": {"volume": 31.87, "a": 8.894, "b": 4.11, "c": 10.46}, "minus_measured": {"volume": 2.38, "a": 0.374, "b": 0.01, "c": 0.33}, "volume_above_measured_percent": 8.1, "vCPU_hours": 0.44, "longest_run": "Our DFT code, r²SCAN relaxation (12 atoms, 36 k-points, 8 steps): 3.0 min on 4 vCPUs (Intel Xeon)"}, {"method": "r²SCAN", "program": "VASP 6.6.1", "values": {"volume": 32.02, "a": 8.854, "b": 4.112, "c": 10.555}, "minus_measured": {"volume": 2.53, "a": 0.334, "b": 0.012, "c": 0.425}, "volume_above_measured_percent": 8.6}, {"method": "r²SCAN", "program": "ABINIT 10.8.3", "values": {"volume": 31.97, "a": 8.854, "b": 4.115, "c": 10.528}, "minus_measured": {"volume": 2.48, "a": 0.334, "b": 0.015, "c": 0.398}, "volume_above_measured_percent": 8.4}, {"method": "r²SCAN+D3", "program": "our DFT code", "values": {"volume": 30.21, "a": 8.66, "b": 4.085, "c": 10.248}, "minus_measured": {"volume": 0.72, "a": 0.14, "b": -0.015, "c": 0.118}, "volume_above_measured_percent": 2.5, "vCPU_hours": 0.81, "longest_run": "Our DFT code, r²SCAN+D3 relaxation (12 atoms, 120 k-points, 4 steps): 1.7 min on 16 vCPUs (Intel Xeon)"}, {"method": "r²SCAN+D4", "program": "our DFT code", "values": {"volume": 30.59, "a": 8.712, "b": 4.091, "c": 10.299}, "minus_measured": {"volume": 1.1, "a": 0.192, "b": -0.009, "c": 0.169}, "volume_above_measured_percent": 3.7, "vCPU_hours": 0.58, "longest_run": "Our DFT code, r²SCAN+D4 relaxation (12 atoms, 36 k-points, 11 steps): 2.5 min on 4 vCPUs (Intel Xeon)"}, {"method": "r²SCAN+rVV10", "program": "our DFT code", "values": {"volume": 30.07, "a": 8.633, "b": 4.087, "c": 10.227}, "minus_measured": {"volume": 0.58, "a": 0.113, "b": -0.013, "c": 0.097}, "volume_above_measured_percent": 2.0, "vCPU_hours": 0.72, "longest_run": "Our DFT code, r²SCAN+rVV10 single point (12 atoms, 36 k-points, spin-polarised): 73 s on 4 vCPUs (Intel Xeon)"}, {"method": "r²SCAN-L", "program": "VASP 6.6.1", "values": {"volume": 31.87, "a": 8.829, "b": 4.11, "c": 10.54}, "minus_measured": {"volume": 2.38, "a": 0.309, "b": 0.01, "c": 0.41}, "volume_above_measured_percent": 8.1}, {"method": "SCAN", "program": "VASP 6.6.1", "values": {"volume": 31.29, "a": 8.761, "b": 4.099, "c": 10.455}, "minus_measured": {"volume": 1.8, "a": 0.241, "b": -0.001, "c": 0.325}, "volume_above_measured_percent": 6.1}], "hybrid functionals": [{"method": "B3LYP", "program": "our DFT code", "caution": "Some of these results are doubtful; see the notes after them.", "values": {"volume": 41.95, "a": 10.131, "b": 4.216, "c": 11.786}, "minus_measured": {"volume": 12.46, "a": 1.611, "b": 0.116, "c": 1.656}, "volume_above_measured_percent": 42.2, "vCPU_hours": 8.1, "longest_run": "Our DFT code, B3LYP relaxation (12 atoms, 20 k-points, 12 steps): 17 min on 16 vCPUs (Intel Xeon)"}, {"method": "HSE06", "program": "our DFT code", "values": {"volume": 32.96, "a": 9.001, "b": 4.087, "c": 10.752}, "minus_measured": {"volume": 3.47, "a": 0.481, "b": -0.013, "c": 0.622}, "volume_above_measured_percent": 11.8, "vCPU_hours": 2.8, "longest_run": "Our DFT code, HSE06 relaxation (12 atoms, 20 k-points, 8 steps): 6.0 min on 16 vCPUs (AMD EPYC)"}, {"method": "HSE06", "program": "VASP 6.6.1", "values": {"volume": 32.2, "a": 9.005, "b": 4.085, "c": 10.503}, "minus_measured": {"volume": 2.71, "a": 0.485, "b": -0.015, "c": 0.373}, "volume_above_measured_percent": 9.2}, {"method": "HSE06+D3", "program": "our DFT code", "values": {"volume": 27.78, "a": 8.324, "b": 4.022, "c": 9.958}, "minus_measured": {"volume": -1.71, "a": -0.196, "b": -0.078, "c": -0.172}, "volume_above_measured_percent": -5.8, "vCPU_hours": 2.3, "longest_run": "Our DFT code, HSE06+D3 relaxation (12 atoms, 20 k-points, 8 steps): 4.7 min on 16 vCPUs (Intel Xeon)"}, {"method": "HSEsol", "program": "our DFT code", "values": {"volume": 29.42, "a": 8.544, "b": 4.036, "c": 10.239}, "minus_measured": {"volume": -0.07, "a": 0.024, "b": -0.064, "c": 0.109}, "volume_above_measured_percent": -0.2, "vCPU_hours": 4.4, "longest_run": "Our DFT code, HSEsol relaxation (12 atoms, 20 k-points, 9 steps): 13 min on 16 vCPUs (AMD EPYC)"}, {"method": "PBE0", "program": "our DFT code", "values": {"volume": 32.73, "a": 8.97, "b": 4.088, "c": 10.711}, "minus_measured": {"volume": 3.24, "a": 0.45, "b": -0.012, "c": 0.581}, "volume_above_measured_percent": 11.0, "vCPU_hours": 4.0, "longest_run": "Our DFT code, PBE0 relaxation (12 atoms, 20 k-points, 9 steps): 10 min on 16 vCPUs (Intel Xeon)"}, {"method": "r²SCAN0", "program": "our DFT code", "values": {"volume": 31.55, "a": 8.856, "b": 4.09, "c": 10.452}, "minus_measured": {"volume": 2.06, "a": 0.336, "b": -0.01, "c": 0.322}, "volume_above_measured_percent": 7.0, "vCPU_hours": 3.0, "longest_run": "Our DFT code, r²SCAN0 relaxation (12 atoms, 20 k-points, 8 steps): 5.8 min on 16 vCPUs (AMD EPYC)"}, {"method": "r²SCANh", "program": "our DFT code", "values": {"volume": 31.81, "a": 8.871, "b": 4.102, "c": 10.489}, "minus_measured": {"volume": 2.32, "a": 0.351, "b": 0.002, "c": 0.359}, "volume_above_measured_percent": 7.9, "vCPU_hours": 2.3, "longest_run": "Our DFT code, r²SCANh relaxation (12 atoms, 20 k-points, 6 steps): 3.9 min on 16 vCPUs (AMD EPYC)"}]}, "notes_on_the_results": {"notes_on_several_methods": [{"methods": ["BLYP", "revPBE", "RPBE", "B3LYP"], "note": "Its relaxation moved far from the starting structure, so its bonding may differ from the real crystal's."}, {"methods": ["BLYP", "revPBE", "RPBE", "B3LYP"], "note": "Its layers, chains or molecules are all but unbound in this functional, so its volume probably depends on where the relaxation stopped."}]}}